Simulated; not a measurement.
{"formula": "Na2SO4", "space_group": "Fddd", "property": "permittivity and refractive index", "units": {}, "notes": ["An index that is measured with visible or near-infrared light lies above its long-wavelength limit, and the more so the nearer the light is to the gap.", "The starting structure is a measured one from the Crystallography Open Database, with 14 atoms in the primitive cell.", "A method without structure_from relaxed the crystal itself. Its time sums all of its runs on this crystal, with any search of magnetic orders. A method with structure_from starts from that ground state, whose runs its time leaves out, and so does one with relaxed_again_from, which then relaxes the crystal by its own method. Runs on elements and free atoms, which many crystals share, are mostly left out too. Machines differ, so like runs' times can differ severalfold. K-points are counted before symmetry."], "notes_on_several_methods": [{"methods": ["B3LYP, of the electrons alone, at long wavelengths", "HSE06+D3, of the electrons alone, at long wavelengths", "HSE06, of the electrons alone, at long wavelengths", "HSEsol, of the electrons alone, at long wavelengths", "PBE0, of the electrons alone, at long wavelengths", "r²SCAN0, of the electrons alone, at long wavelengths", "r²SCANh, of the electrons alone, at long wavelengths"], "note": "The force constants come from a coarser k-mesh than usual, and are corrected by the change that r²SCAN shows between the two."}], "measured": [{"quantity": "refractive index along a", "value": 1.471, "conditions": "for visible light polarised along a", "source": "quoted by the Handbook of Mineralogy", "remark": "In this crystal's measurements, a, b and c should be those of about 5.87, 9.83 and 12.30 Å. They haven't been renamed to suit the calculated cell, which may name its axes otherwise, as may the papers."}, {"quantity": "refractive index along b", "value": 1.485, "conditions": "for visible light polarised along b", "source": "quoted by the Handbook of Mineralogy", "remark": "In this crystal's measurements, a, b and c should be those of about 5.87, 9.83 and 12.30 Å. They haven't been renamed to suit the calculated cell, which may name its axes otherwise, as may the papers."}, {"quantity": "refractive index along c", "value": 1.477, "conditions": "for visible light polarised along c", "source": "quoted by the Handbook of Mineralogy", "remark": "In this crystal's measurements, a, b and c should be those of about 5.87, 9.83 and 12.30 Å. They haven't been renamed to suit the calculated cell, which may name its axes otherwise, as may the papers."}], "calculated": {"the local density approximation": [{"method": "LDA, of the electrons alone, at long wavelengths", "program": "our DFT code", "structure_from": "LDA", "calculation": "the dielectric response", "qualified_as": {"refractive index along a": "not at the measured wavelength", "refractive index along b": "not at the measured wavelength", "refractive index along c": "not at the measured wavelength"}, "values": {"refractive index along a": 1.52, "refractive index along b": 1.54, "refractive index along c": 1.53}, "vCPU_hours": 0.57, "longest_run": "Our DFT code, LDA DFPT Γ-point phonons, permittivity and Born charges with their ground state (14 atoms, 63 k-points): 2.1 min on 16 vCPUs (AMD EPYC)"}], "GGAs": [{"method": "BLYP, of the electrons alone, at long wavelengths", "program": "our DFT code", "structure_from": "BLYP", "calculation": "the dielectric response", "qualified_as": {"refractive index along a": "not at the measured wavelength", "refractive index along b": "not at the measured wavelength", "refractive index along c": "not at the measured wavelength"}, "values": {"refractive index along a": 1.48, "refractive index along b": 1.5, "refractive index along c": 1.49}, "vCPU_hours": 0.26, "longest_run": "Our DFT code, BLYP DFPT Γ-point phonons, permittivity and Born charges with their ground state (14 atoms, 63 k-points): 59 s on 16 vCPUs (Intel Xeon)"}, {"method": "PBE, of the electrons alone, at long wavelengths", "program": "our DFT code", "structure_from": "PBE", "calculation": "the dielectric response", "qualified_as": {"refractive index along a": "not at the measured wavelength", "refractive index along b": "not at the measured wavelength", "refractive index along c": "not at the measured wavelength"}, "values": {"refractive index along a": 1.49, "refractive index along b": 1.5, "refractive index along c": 1.49}, "vCPU_hours": 0.3, "longest_run": "Our DFT code, PBE DFPT Γ-point phonons, permittivity and Born charges with their ground state (14 atoms, 63 k-points): 67 s on 16 vCPUs (Intel Xeon)"}, {"method": "PBEsol, of the electrons alone, at long wavelengths", "program": "our DFT code", "structure_from": "PBEsol", "calculation": "the dielectric response", "qualified_as": {"refractive index along a": "not at the measured wavelength", "refractive index along b": "not at the measured wavelength", "refractive index along c": "not at the measured wavelength"}, "values": {"refractive index along a": 1.5, "refractive index along b": 1.52, "refractive index along c": 1.51}, "vCPU_hours": 0.58, "longest_run": "Our DFT code, PBEsol DFPT Γ-point phonons, permittivity and Born charges with their ground state (14 atoms, 63 k-points): 2.2 min on 16 vCPUs (Intel Xeon)"}, {"method": "PBEsol, on the structure from r²SCAN, of the electrons alone, at long wavelengths", "program": "our DFT code", "structure_from": "r²SCAN", "calculation": "the electrons' response", "qualified_as": {"refractive index along a": "not at the measured wavelength", "refractive index along b": "not at the measured wavelength", "refractive index along c": "not at the measured wavelength"}, "values": {"refractive index along a": 1.5, "refractive index along b": 1.52, "refractive index along c": 1.51}, "vCPU_hours": 0.072, "longest_run": "Our DFT code, PBEsol DFPT permittivity and Born charges with their ground state (14 atoms, 63 k-points): 16 s on 16 vCPUs (AMD EPYC)"}, {"method": "revPBE, of the electrons alone, at long wavelengths", "program": "our DFT code", "structure_from": "revPBE", "calculation": "the dielectric response", "qualified_as": {"refractive index along a": "not at the measured wavelength", "refractive index along b": "not at the measured wavelength", "refractive index along c": "not at the measured wavelength"}, "values": {"refractive index along a": 1.47, "refractive index along b": 1.48, "refractive index along c": 1.47}, "vCPU_hours": 0.13, "longest_run": "Our DFT code, revPBE DFPT Γ-point phonons, permittivity and Born charges with their ground state (14 atoms, 48 k-points): 30 s on 16 vCPUs (AMD EPYC)"}, {"method": "RPBE, of the electrons alone, at long wavelengths", "program": "our DFT code", "structure_from": "RPBE", "calculation": "the dielectric response", "qualified_as": {"refractive index along a": "not at the measured wavelength", "refractive index along b": "not at the measured wavelength", "refractive index along c": "not at the measured wavelength"}, "values": {"refractive index along a": 1.47, "refractive index along b": 1.48, "refractive index along c": 1.47}, "vCPU_hours": 0.13, "longest_run": "Our DFT code, RPBE DFPT Γ-point phonons, permittivity and Born charges with their ground state (14 atoms, 48 k-points): 30 s on 16 vCPUs (AMD EPYC)"}], "GGAs with dispersion forces": [{"method": "PBE+D3, of the electrons alone, at long wavelengths", "program": "our DFT code", "structure_from": "PBE+D3", "calculation": "the dielectric response", "qualified_as": {"refractive index along a": "not at the measured wavelength", "refractive index along b": "not at the measured wavelength", "refractive index along c": "not at the measured wavelength"}, "values": {"refractive index along a": 1.5, "refractive index along b": 1.52, "refractive index along c": 1.51}, "vCPU_hours": 0.26, "longest_run": "Our DFT code, PBE+D3 DFPT Γ-point phonons, permittivity and Born charges with their ground state (14 atoms, 63 k-points): 58 s on 16 vCPUs (Intel Xeon)"}, {"method": "revPBE+D3, of the electrons alone, at long wavelengths", "program": "our DFT code", "structure_from": "revPBE+D3", "calculation": "the dielectric response", "qualified_as": {"refractive index along a": "not at the measured wavelength", "refractive index along b": "not at the measured wavelength", "refractive index along c": "not at the measured wavelength"}, "values": {"refractive index along a": 1.49, "refractive index along b": 1.51, "refractive index along c": 1.5}, "vCPU_hours": 0.37, "longest_run": "Our DFT code, revPBE+D3 DFPT Γ-point phonons, permittivity and Born charges with their ground state (14 atoms, 63 k-points): 84 s on 16 vCPUs (Intel Xeon)"}], "meta-GGAs": [{"method": "r²SCAN with independent particles and r²SCAN's gap, at 589 nm", "program": "our DFT code", "structure_from": "r²SCAN", "calculation": "an absorption spectrum", "qualified_as": {"refractive index": "a mean over directions"}, "values": {"refractive index": 1.56}, "vCPU_hours": 0.072, "longest_run": "Our DFT code, r²SCAN single point with independent-particle optics (14 atoms, 5×5×5 k-mesh, 42 empty bands): 59 s on 4 vCPUs (AMD EPYC)", "time_is_shared_with": ["r²SCAN with independent particles and r²SCAN's gap, at long wavelengths"]}, {"method": "r²SCAN with independent particles and r²SCAN's gap, at long wavelengths", "program": "our DFT code", "structure_from": "r²SCAN", "calculation": "an absorption spectrum", "qualified_as": {"refractive index": "a mean over directions; not at the measured wavelength"}, "values": {"refractive index": 1.55}, "vCPU_hours": 0.072, "longest_run": "Our DFT code, r²SCAN single point with independent-particle optics (14 atoms, 5×5×5 k-mesh, 42 empty bands): 59 s on 4 vCPUs (AMD EPYC)", "time_is_shared_with": ["r²SCAN with independent particles and r²SCAN's gap, at 589 nm"]}, {"method": "r²SCAN+D3, of the electrons alone, at long wavelengths", "program": "our DFT code", "structure_from": "r²SCAN+D3", "calculation": "the dielectric response", "qualified_as": {"refractive index along a": "not at the measured wavelength", "refractive index along b": "not at the measured wavelength", "refractive index along c": "not at the measured wavelength"}, "values": {"refractive index along a": 1.48, "refractive index along b": 1.49, "refractive index along c": 1.48}, "vCPU_hours": 0.6, "longest_run": "Our DFT code, r²SCAN+D3 DFPT Γ-point phonons, permittivity and Born charges with their ground state (14 atoms, 63 k-points): 2.2 min on 16 vCPUs (Intel Xeon)"}, {"method": "r²SCAN, of the electrons alone, at long wavelengths", "program": "our DFT code", "structure_from": "r²SCAN", "calculation": "the dielectric response", "qualified_as": {"refractive index along a": "not at the measured wavelength", "refractive index along b": "not at the measured wavelength", "refractive index along c": "not at the measured wavelength"}, "values": {"refractive index along a": 1.47, "refractive index along b": 1.49, "refractive index along c": 1.48}, "vCPU_hours": 0.71, "longest_run": "Our DFT code, r²SCAN DFPT Γ-point phonons, permittivity and Born charges with their ground state (14 atoms, 63 k-points): 2.6 min on 16 vCPUs (Intel Xeon)"}, {"method": "r²SCAN, of the electrons alone, at long wavelengths", "program": "VASP 6.6.1", "structure_from": "r²SCAN", "calculation": "the dielectric response", "qualified_as": {"refractive index along a": "not at the measured wavelength", "refractive index along b": "not at the measured wavelength", "refractive index along c": "not at the measured wavelength"}, "notes": ["VASP calculated the response to a field from finite fields, and the vibrations at Γ from displacements in r²SCAN, for the crystal as our DFT code relaxed it."], "values": {"refractive index along a": 1.47, "refractive index along b": 1.48, "refractive index along c": 1.48}}, {"method": "r²SCAN, of the electrons alone, at long wavelengths", "program": "our DFT code", "structure_from": "r²SCAN+rVV10", "calculation": "the dielectric response", "qualified_as": {"refractive index along a": "not at the measured wavelength", "refractive index along b": "not at the measured wavelength", "refractive index along c": "not at the measured wavelength"}, "values": {"refractive index along a": 1.48, "refractive index along b": 1.49, "refractive index along c": 1.48}, "vCPU_hours": 2.4, "longest_run": "Our DFT code, r²SCAN+rVV10 finite-difference Γ-point phonons with their ground state (14 atoms, 63 k-points): 7.9 min on 16 vCPUs (AMD EPYC)"}, {"method": "r²SCAN, of the electrons alone, at long wavelengths", "program": "our DFT code", "structure_from": "r²SCAN+D4", "calculation": "the dielectric response", "qualified_as": {"refractive index along a": "not at the measured wavelength", "refractive index along b": "not at the measured wavelength", "refractive index along c": "not at the measured wavelength"}, "values": {"refractive index along a": 1.48, "refractive index along b": 1.49, "refractive index along c": 1.48}, "vCPU_hours": 1.0, "longest_run": "Our DFT code, r²SCAN+D4 finite-difference Γ-point phonons with their ground state (14 atoms, 63 k-points): 3.4 min on 16 vCPUs (Intel Xeon)"}, {"method": "r²SCAN, on the structure from r²SCAN, of the electrons alone, at long wavelengths", "program": "our DFT code", "structure_from": "r²SCAN", "calculation": "the electrons' response", "qualified_as": {"refractive index along a": "not at the measured wavelength", "refractive index along b": "not at the measured wavelength", "refractive index along c": "not at the measured wavelength"}, "values": {"refractive index along a": 1.47, "refractive index along b": 1.49, "refractive index along c": 1.48}, "vCPU_hours": 0.15, "longest_run": "Our DFT code, r²SCAN DFPT permittivity and Born charges with their ground state (14 atoms, 63 k-points): 32 s on 16 vCPUs (AMD EPYC)"}], "hybrid functionals": [{"method": "B3LYP, of the electrons alone, at long wavelengths", "program": "our DFT code", "structure_from": "B3LYP", "calculation": "the dielectric response", "qualified_as": {"refractive index along a": "not at the measured wavelength", "refractive index along b": "not at the measured wavelength", "refractive index along c": "not at the measured wavelength"}, "values": {"refractive index along a": 1.45, "refractive index along b": 1.47, "refractive index along c": 1.46}, "vCPU_hours": 3.8, "longest_run": "Our DFT code, B3LYP DFPT Γ-point phonons with their ground state (14 atoms, 3×3×3 k-mesh): 9.7 min on 16 vCPUs (Intel Xeon)"}, {"method": "HSE06+D3, of the electrons alone, at long wavelengths", "program": "our DFT code", "structure_from": "HSE06+D3", "calculation": "the dielectric response", "qualified_as": {"refractive index along a": "not at the measured wavelength", "refractive index along b": "not at the measured wavelength", "refractive index along c": "not at the measured wavelength"}, "values": {"refractive index along a": 1.46, "refractive index along b": 1.48, "refractive index along c": 1.47}, "vCPU_hours": 2.8, "longest_run": "Our DFT code, HSE06+D3 DFPT Γ-point phonons with their ground state (14 atoms, 3×3×3 k-mesh): 4.4 min on 16 vCPUs (Intel Xeon)"}, {"method": "HSE06, of the electrons alone, at long wavelengths", "program": "our DFT code", "structure_from": "HSE06", "calculation": "the dielectric response", "qualified_as": {"refractive index along a": "not at the measured wavelength", "refractive index along b": "not at the measured wavelength", "refractive index along c": "not at the measured wavelength"}, "values": {"refractive index along a": 1.45, "refractive index along b": 1.46, "refractive index along c": 1.46}, "vCPU_hours": 2.1, "longest_run": "Our DFT code, HSE06 DFPT Γ-point phonons with their ground state (14 atoms, 3×3×3 k-mesh): 4.0 min on 16 vCPUs (AMD EPYC)"}, {"method": "HSE06, on the structure from r²SCAN, of the electrons alone, at long wavelengths", "program": "our DFT code", "structure_from": "r²SCAN", "calculation": "the electrons' response", "qualified_as": {"refractive index along a": "not at the measured wavelength", "refractive index along b": "not at the measured wavelength", "refractive index along c": "not at the measured wavelength"}, "values": {"refractive index along a": 1.46, "refractive index along b": 1.47, "refractive index along c": 1.47}, "vCPU_hours": 0.44, "longest_run": "Our DFT code, HSE06 DFPT permittivity and Born charges with their ground state (14 atoms, 16 k-points): 89 s on 16 vCPUs (AMD EPYC)"}, {"method": "HSEsol, of the electrons alone, at long wavelengths", "program": "our DFT code", "structure_from": "HSEsol", "calculation": "the dielectric response", "qualified_as": {"refractive index along a": "not at the measured wavelength", "refractive index along b": "not at the measured wavelength", "refractive index along c": "not at the measured wavelength"}, "values": {"refractive index along a": 1.46, "refractive index along b": 1.48, "refractive index along c": 1.47}, "vCPU_hours": 2.6, "longest_run": "Our DFT code, HSEsol DFPT Γ-point phonons with their ground state (14 atoms, 3×3×3 k-mesh): 4.9 min on 16 vCPUs (Intel Xeon)"}, {"method": "PBE0, of the electrons alone, at long wavelengths", "program": "our DFT code", "structure_from": "PBE0", "calculation": "the dielectric response", "qualified_as": {"refractive index along a": "not at the measured wavelength", "refractive index along b": "not at the measured wavelength", "refractive index along c": "not at the measured wavelength"}, "values": {"refractive index along a": 1.45, "refractive index along b": 1.46, "refractive index along c": 1.46}, "vCPU_hours": 6.2, "longest_run": "Our DFT code, PBE0 DFPT Γ-point phonons with their ground state (14 atoms, 3×3×3 k-mesh): 18 min on 16 vCPUs (AMD EPYC)"}, {"method": "r²SCAN with independent particles and HSE06's gap, at 589 nm", "program": "our DFT code", "structure_from": "r²SCAN", "calculation": "an absorption spectrum", "qualified_as": {"refractive index": "a mean over directions"}, "values": {"refractive index": 1.52}, "vCPU_hours": 0.23, "longest_run": "Our DFT code, r²SCAN single point with independent-particle optics (14 atoms, 5×5×5 k-mesh, 42 empty bands): 57 s on 4 vCPUs (AMD EPYC)", "time_is_shared_with": ["r²SCAN with independent particles and HSE06's gap, at long wavelengths"]}, {"method": "r²SCAN with independent particles and HSE06's gap, at long wavelengths", "program": "our DFT code", "structure_from": "r²SCAN", "calculation": "an absorption spectrum", "qualified_as": {"refractive index": "a mean over directions; not at the measured wavelength"}, "values": {"refractive index": 1.51}, "vCPU_hours": 0.23, "longest_run": "Our DFT code, r²SCAN single point with independent-particle optics (14 atoms, 5×5×5 k-mesh, 42 empty bands): 57 s on 4 vCPUs (AMD EPYC)", "time_is_shared_with": ["r²SCAN with independent particles and HSE06's gap, at 589 nm"]}, {"method": "r²SCAN0, of the electrons alone, at long wavelengths", "program": "our DFT code", "structure_from": "r²SCAN0", "calculation": "the dielectric response", "qualified_as": {"refractive index along a": "not at the measured wavelength", "refractive index along b": "not at the measured wavelength", "refractive index along c": "not at the measured wavelength"}, "values": {"refractive index along a": 1.45, "refractive index along b": 1.46, "refractive index along c": 1.45}, "vCPU_hours": 3.5, "longest_run": "Our DFT code, r²SCAN0 DFPT Γ-point phonons with their ground state (14 atoms, 3×3×3 k-mesh): 5.6 min on 16 vCPUs (Intel Xeon)"}, {"method": "r²SCANh, of the electrons alone, at long wavelengths", "program": "our DFT code", "structure_from": "r²SCANh", "calculation": "the dielectric response", "qualified_as": {"refractive index along a": "not at the measured wavelength", "refractive index along b": "not at the measured wavelength", "refractive index along c": "not at the measured wavelength"}, "values": {"refractive index along a": 1.46, "refractive index along b": 1.48, "refractive index along c": 1.47}, "vCPU_hours": 3.7, "longest_run": "Our DFT code, r²SCANh DFPT Γ-point phonons with their ground state (14 atoms, 3×3×3 k-mesh): 5.8 min on 16 vCPUs (Intel Xeon)"}], "GW and the Bethe–Salpeter equation": [{"method": "r²SCAN with independent particles and G₀W₀'s gap, at 589 nm", "program": "our DFT code", "structure_from": "r²SCAN", "calculation": "an absorption spectrum", "qualified_as": {"refractive index": "a mean over directions"}, "notes": ["A shift to G₀W₀'s gap, with no excitons to draw the absorption back down, tends to make the index and its dispersion too low, most where the gap is wide."], "values": {"refractive index": 1.47}, "vCPU_hours": 1.5, "longest_run": "Our DFT code, G₀W₀@r²SCAN quasiparticle energies with their ground state (14 atoms, 45 k-points, 445 bands, 100 eV screening cutoff): 3.8 min on 16 vCPUs (Intel Xeon)", "time_is_shared_with": ["r²SCAN with independent particles and G₀W₀'s gap, at long wavelengths"]}, {"method": "r²SCAN with independent particles and G₀W₀'s gap, at long wavelengths", "program": "our DFT code", "structure_from": "r²SCAN", "calculation": "an absorption spectrum", "qualified_as": {"refractive index": "a mean over directions; not at the measured wavelength"}, "notes": ["A shift to G₀W₀'s gap, with no excitons to draw the absorption back down, tends to make the index and its dispersion too low, most where the gap is wide."], "values": {"refractive index": 1.46}, "vCPU_hours": 1.5, "longest_run": "Our DFT code, G₀W₀@r²SCAN quasiparticle energies with their ground state (14 atoms, 45 k-points, 445 bands, 100 eV screening cutoff): 3.8 min on 16 vCPUs (Intel Xeon)", "time_is_shared_with": ["r²SCAN with independent particles and G₀W₀'s gap, at 589 nm"]}]}}